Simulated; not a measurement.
{"formula": "Bi2O3", "space_group": "P2_1/c", "property": "formation and cohesive energy", "units": {"formation energy": "eV per atom", "cohesive energy": "eV per atom"}, "notes": ["A measured enthalpy of formation is usually for about 298 K, and from the elements in their standard states. It includes zero-point motion and the heat that the compound and its elements take up from 0 K, which a calculated formation energy leaves out.", "The measured volume is a single paper's, mostly at room temperature, and other papers' can differ from it by 1 or 2%.", "The starting structure is a measured one from the Crystallography Open Database, with 20 atoms in the primitive cell.", "A method without structure_from relaxed the crystal itself. Its time sums all of its runs on this crystal, with any search of magnetic orders. A method with structure_from starts from that ground state, whose runs its time leaves out, and so does one with relaxed_again_from, which then relaxes the crystal by its own method. Runs on elements and free atoms, which many crystals share, are mostly left out too. Machines differ, so like runs' times can differ severalfold. K-points are counted before symmetry."], "measured": [{"quantity": "enthalpy of formation", "value": -1.183, "conditions": "at room temperature, taken here to be of the form with space group P2_1/c", "source": "quoted by Friedrich et al., arXiv:1811.08952, 2018"}, {"quantity": "cohesive energy", "value": 3.59, "conditions": "as an enthalpy, which we made from the first enthalpy of formation above and the elements' measured enthalpies of atomisation at 298 K", "source": "for the elements, Li, A Compendium of Geochemistry, 2000, Table I-2, mostly from the NBS tables of 1982; Cox et al., CODATA Key Values for Thermodynamics, 1989", "remark": "Vibrations, and the free atoms' spin–orbit coupling, usually put such a value below the cohesive energy that is calculated without them, most of all with light or with heavy elements."}], "calculated": {"learned potentials": [{"method": "MACE-MPA-0 (a learned potential that was trained on PBE), at its own relaxed structure and not DFT's", "program": "UPET 0.3.1; MACE 0.3.16; ASE 3.30", "values": {"formation energy": -1.179}, "minus_measured": {"formation energy": 0.004}, "vCPU_hours": 0.5, "longest_run": "The learned potentials MACE-MPA-0, PET-MAD, PET-OMat and PET-OMATPES, relaxation in each (63 atoms): 82 s on 4 vCPUs (Intel Xeon)", "time_is_shared_with": ["PET-MAD", "PET-OMATPES", "PET-OMat"]}, {"method": "PET-MAD (a learned potential that was trained on r²SCAN), at its own relaxed structure and not DFT's", "program": "UPET 0.3.1; MACE 0.3.16; ASE 3.30", "values": {"formation energy": -1.283}, "minus_measured": {"formation energy": -0.1}, "vCPU_hours": 0.5, "longest_run": "The learned potentials MACE-MPA-0, PET-MAD, PET-OMat and PET-OMATPES, relaxation in each (63 atoms): 82 s on 4 vCPUs (Intel Xeon)", "time_is_shared_with": ["PET-OMATPES", "PET-OMat", "MACE-MPA-0"]}, {"method": "PET-OMat (a learned potential that was trained on PBE), at its own relaxed structure and not DFT's", "program": "UPET 0.3.1; MACE 0.3.16; ASE 3.30", "values": {"formation energy": -1.204}, "minus_measured": {"formation energy": -0.021}, "vCPU_hours": 0.5, "longest_run": "The learned potentials MACE-MPA-0, PET-MAD, PET-OMat and PET-OMATPES, relaxation in each (63 atoms): 82 s on 4 vCPUs (Intel Xeon)", "time_is_shared_with": ["PET-MAD", "PET-OMATPES", "MACE-MPA-0"]}, {"method": "PET-OMATPES (a learned potential that was trained on r²SCAN), at its own relaxed structure and not DFT's", "program": "UPET 0.3.1; MACE 0.3.16; ASE 3.30", "values": {"formation energy": -1.294}, "minus_measured": {"formation energy": -0.111}, "vCPU_hours": 0.5, "longest_run": "The learned potentials MACE-MPA-0, PET-MAD, PET-OMat and PET-OMATPES, relaxation in each (63 atoms): 82 s on 4 vCPUs (Intel Xeon)", "time_is_shared_with": ["PET-MAD", "PET-OMat", "MACE-MPA-0"]}], "the local density approximation": [{"method": "LDA", "program": "our DFT code", "notes": ["Its PAW files were made for PBE, and in tests two programs' LDA formation energies typically differed by 0.01 eV per atom, and by 0.02 in oxides."], "values": {"formation energy": -1.458}, "minus_measured": {"formation energy": -0.275}, "volume_above_measured_percent": -4.7, "vCPU_hours": 0.18, "longest_run": "Our DFT code, LDA single point (20 atoms, 36 k-points, spin-polarised): 48 s on 4 vCPUs (Intel Xeon)"}], "GGAs": [{"method": "BLYP", "program": "our DFT code", "values": {"formation energy": -1.2}, "minus_measured": {"formation energy": -0.017}, "volume_above_measured_percent": 13.4, "vCPU_hours": 0.27, "longest_run": "Our DFT code, BLYP relaxation (20 atoms, 36 k-points, 11 steps): 25 s on 16 vCPUs (AMD EPYC)"}, {"method": "PBE", "program": "VASP 6.6.1", "values": {"formation energy": -1.187}, "minus_measured": {"formation energy": -0.004}, "volume_above_measured_percent": 5.3}, {"method": "PBE", "program": "our DFT code", "values": {"formation energy": -1.192}, "minus_measured": {"formation energy": -0.009}, "volume_above_measured_percent": 5.3, "vCPU_hours": 0.38, "longest_run": "Our DFT code, PBE relaxation (20 atoms, 36 k-points, 8 steps): 29 s on 16 vCPUs (Intel Xeon)"}, {"method": "PBEsol", "program": "our DFT code", "values": {"formation energy": -1.254}, "minus_measured": {"formation energy": -0.071}, "volume_above_measured_percent": -1.2, "vCPU_hours": 0.18, "longest_run": "Our DFT code, PBEsol single point (20 atoms, 36 k-points, spin-polarised): 48 s on 4 vCPUs (Intel Xeon)"}, {"method": "PBEsol", "program": "VASP 6.6.1", "values": {"formation energy": -1.252}, "minus_measured": {"formation energy": -0.069}, "volume_above_measured_percent": -1.1}, {"method": "revPBE", "program": "our DFT code", "values": {"formation energy": -1.067}, "minus_measured": {"formation energy": 0.116}, "volume_above_measured_percent": 11.1, "vCPU_hours": 0.3, "longest_run": "Our DFT code, revPBE single point (20 atoms, 36 k-points, spin-polarised): 53 s on 4 vCPUs (Intel Xeon)"}, {"method": "RPBE", "program": "our DFT code", "values": {"formation energy": -1.065}, "minus_measured": {"formation energy": 0.118}, "volume_above_measured_percent": 14.5, "vCPU_hours": 0.28, "longest_run": "Our DFT code, RPBE relaxation (20 atoms, 24 k-points, 7 steps): 36 s on 4 vCPUs (AMD EPYC)"}], "GGAs with dispersion forces": [{"method": "BEEF-vdW", "program": "VASP 6.6.1", "values": {"formation energy": -1.231}, "minus_measured": {"formation energy": -0.048}, "volume_above_measured_percent": 7.3}, {"method": "optB86b-vdW", "program": "VASP 6.6.1", "values": {"formation energy": -1.335}, "minus_measured": {"formation energy": -0.152}, "volume_above_measured_percent": 0.3}, {"method": "optB88-vdW", "program": "VASP 6.6.1", "values": {"formation energy": -1.379}, "minus_measured": {"formation energy": -0.196}, "volume_above_measured_percent": 1.8}, {"method": "PBE+D3", "program": "our DFT code", "values": {"formation energy": -1.268}, "minus_measured": {"formation energy": -0.085}, "volume_above_measured_percent": 0.2, "vCPU_hours": 0.28, "longest_run": "Our DFT code, PBE+D3 relaxation (20 atoms, 36 k-points, 9 steps): 38 s on 16 vCPUs (Intel Xeon)"}, {"method": "rev-vdW-DF2", "program": "VASP 6.6.1", "values": {"formation energy": -1.32}, "minus_measured": {"formation energy": -0.137}, "volume_above_measured_percent": 1.0}, {"method": "revPBE+D3", "program": "our DFT code", "values": {"formation energy": -1.215}, "minus_measured": {"formation energy": -0.032}, "volume_above_measured_percent": -0.5, "vCPU_hours": 0.16, "longest_run": "Our DFT code, revPBE+D3 single point (20 atoms, 36 k-points, spin-polarised): 19 s on 4 vCPUs (AMD EPYC)"}, {"method": "rVV10", "program": "VASP 6.6.1", "values": {"formation energy": -1.366}, "minus_measured": {"formation energy": -0.183}, "volume_above_measured_percent": 3.6}, {"method": "vdW-DF-cx", "program": "VASP 6.6.1", "values": {"formation energy": -1.288}, "minus_measured": {"formation energy": -0.105}, "volume_above_measured_percent": -1.2}, {"method": "vdW-DF2", "program": "VASP 6.6.1", "values": {"formation energy": -1.388}, "minus_measured": {"formation energy": -0.205}, "volume_above_measured_percent": 11.3}, {"method": "vdW-DF3-opt2", "program": "VASP 6.6.1", "values": {"formation energy": -1.35}, "minus_measured": {"formation energy": -0.167}, "volume_above_measured_percent": 0.3}, {"method": "BEEF-vdW, with its ensemble's spread", "program": "VASP 6.6.1", "relaxed_again_from": "r²SCAN", "uncertainty_of_the_calculation": {"formation energy": 0.18}, "values": {"formation energy": -1.231}, "minus_measured": {"formation energy": -0.048}}], "meta-GGAs": [{"method": "LAK", "program": "VASP 6.6.1", "values": {"formation energy": -1.291}, "minus_measured": {"formation energy": -0.108}, "volume_above_measured_percent": 7.7}, {"method": "MS2", "program": "VASP 6.6.1", "values": {"formation energy": -1.207}, "minus_measured": {"formation energy": -0.024}, "volume_above_measured_percent": -0.7}, {"method": "revTPSS", "program": "VASP 6.6.1", "notes": ["In our tests this functional took one or more elements, which it isn't run on, to energies that seem too low by over 0.1 eV per atom. A compound could do the same."], "values": {"formation energy": -1.236}, "minus_measured": {"formation energy": -0.053}, "volume_above_measured_percent": -0.1}, {"method": "r²SCAN", "program": "our DFT code", "values": {"formation energy": -1.284, "cohesive energy": 3.9}, "minus_measured": {"formation energy": -0.101, "cohesive energy": 0.31}, "volume_above_measured_percent": 1.4, "vCPU_hours": 0.43, "longest_run": "Our DFT code, r²SCAN single point (20 atoms, 36 k-points, spin-polarised): 64 s on 4 vCPUs (Intel Xeon)"}, {"method": "r²SCAN", "program": "VASP 6.6.1", "values": {"formation energy": -1.282, "cohesive energy": 3.87}, "minus_measured": {"formation energy": -0.099, "cohesive energy": 0.28}, "volume_above_measured_percent": 1.4}, {"method": "r²SCAN", "program": "ABINIT 10.8.3", "notes": ["With this program's PAW files, the formation energies of some oxides, nitrides and fluorides lay 0.04 to 0.07 eV per atom from another program's in tests."], "values": {"formation energy": -1.273}, "minus_measured": {"formation energy": -0.09}, "volume_above_measured_percent": 1.5}, {"method": "r²SCAN+D3", "program": "our DFT code", "values": {"formation energy": -1.325}, "minus_measured": {"formation energy": -0.142}, "volume_above_measured_percent": -0.8, "vCPU_hours": 0.35, "longest_run": "Our DFT code, r²SCAN+D3 single point (20 atoms, 36 k-points, spin-polarised): 85 s on 4 vCPUs (Intel Xeon)"}, {"method": "r²SCAN+D4", "program": "our DFT code", "values": {"formation energy": -1.336}, "minus_measured": {"formation energy": -0.153}, "volume_above_measured_percent": -0.4, "vCPU_hours": 0.34, "longest_run": "Our DFT code, r²SCAN+D4 single point (20 atoms, 36 k-points, spin-polarised): 91 s on 4 vCPUs (Intel Xeon)"}, {"method": "r²SCAN+rVV10", "program": "our DFT code", "values": {"formation energy": -1.346, "cohesive energy": 4.07}, "minus_measured": {"formation energy": -0.163, "cohesive energy": 0.48}, "volume_above_measured_percent": -1.3, "vCPU_hours": 0.55, "longest_run": "Our DFT code, r²SCAN+rVV10 relaxation (20 atoms, 36 k-points, 8 steps): 56 s on 16 vCPUs (Intel Xeon)"}, {"method": "SCAN", "program": "VASP 6.6.1", "values": {"formation energy": -1.136}, "minus_measured": {"formation energy": 0.047}, "volume_above_measured_percent": 0.0}, {"method": "r²SCAN+rVV10, corrected for spin–orbit coupling", "program": "our DFT code", "structure_from": "r²SCAN+rVV10", "spin_orbit_shift_from": {"formation energy": "r²SCAN+rVV10+SOC in our DFT code"}, "values": {"formation energy": -1.175}, "minus_measured": {"formation energy": 0.008}, "vCPU_hours": 3.7, "longest_run": "Our DFT code, r²SCAN+rVV10+SOC single point with band energies (20 atoms, 20 k-points, with a search for the band edges over many further k-points): 13 min on 16 vCPUs (AMD EPYC)"}, {"method": "r²SCAN, corrected for spin–orbit coupling", "program": "our DFT code", "structure_from": "r²SCAN", "spin_orbit_shift_from": {"formation energy": "r²SCAN+SOC in our DFT code"}, "values": {"formation energy": -1.111}, "minus_measured": {"formation energy": 0.072}, "vCPU_hours": 3.4, "longest_run": "Our DFT code, r²SCAN+SOC single point with band energies (20 atoms, 20 k-points, with a search for the band edges over many further k-points): 11 min on 16 vCPUs (Intel Xeon)"}], "hybrid functionals": [{"method": "B3LYP", "program": "our DFT code", "values": {"formation energy": -1.178}, "minus_measured": {"formation energy": 0.005}, "volume_above_measured_percent": 10.1, "vCPU_hours": 4.4, "longest_run": "Our DFT code, B3LYP relaxation (20 atoms, 20 k-points, 11 steps): 13 min on 16 vCPUs (Intel Xeon)"}, {"method": "HSE06", "program": "our DFT code", "values": {"formation energy": -1.108}, "minus_measured": {"formation energy": 0.075}, "volume_above_measured_percent": 3.6, "vCPU_hours": 3.2, "longest_run": "Our DFT code, HSE06 relaxation (20 atoms, 20 k-points, 9 steps): 7.7 min on 16 vCPUs (AMD EPYC)"}, {"method": "HSE06", "program": "VASP 6.6.1", "values": {"formation energy": -1.105}, "minus_measured": {"formation energy": 0.078}, "volume_above_measured_percent": 3.6}, {"method": "HSE06+D3", "program": "our DFT code", "values": {"formation energy": -1.176}, "minus_measured": {"formation energy": 0.007}, "volume_above_measured_percent": -3.4, "vCPU_hours": 3.2, "longest_run": "Our DFT code, HSE06+D3 relaxation (20 atoms, 20 k-points, 8 steps): 8.0 min on 16 vCPUs (AMD EPYC)"}, {"method": "HSEsol", "program": "our DFT code", "values": {"formation energy": -1.165}, "minus_measured": {"formation energy": 0.018}, "volume_above_measured_percent": -1.8, "vCPU_hours": 2.6, "longest_run": "Our DFT code, HSEsol relaxation (20 atoms, 20 k-points, 8 steps): 6.0 min on 16 vCPUs (AMD EPYC)"}, {"method": "PBE0", "program": "our DFT code", "values": {"formation energy": -1.126}, "minus_measured": {"formation energy": 0.057}, "volume_above_measured_percent": 3.3, "vCPU_hours": 3.3, "longest_run": "Our DFT code, PBE0 relaxation (20 atoms, 20 k-points, 9 steps): 8.7 min on 16 vCPUs (AMD EPYC)"}, {"method": "r²SCAN0", "program": "our DFT code", "values": {"formation energy": -1.176}, "minus_measured": {"formation energy": 0.007}, "volume_above_measured_percent": 1.4, "vCPU_hours": 5.6, "longest_run": "Our DFT code, r²SCAN0 relaxation (20 atoms, 20 k-points, 9 steps): 17 min on 16 vCPUs (Intel Xeon)"}, {"method": "r²SCANh", "program": "our DFT code", "values": {"formation energy": -1.239}, "minus_measured": {"formation energy": -0.056}, "volume_above_measured_percent": 1.2, "vCPU_hours": 3.2, "longest_run": "Our DFT code, r²SCANh relaxation (20 atoms, 20 k-points, 7 steps): 5.3 min on 16 vCPUs (AMD EPYC)"}, {"method": "HSE06, corrected for spin–orbit coupling", "program": "our DFT code", "structure_from": "HSE06", "spin_orbit_shift_from": {"formation energy": "r²SCAN+SOC in our DFT code"}, "values": {"formation energy": -0.937}, "minus_measured": {"formation energy": 0.246}, "vCPU_hours": 7.0, "longest_run": "Our DFT code, r²SCAN+SOC single point with band energies (20 atoms, 20 k-points, with a search for the band edges over many further k-points): 14 min on 16 vCPUs (AMD EPYC)"}], "the RPA": [{"method": "RPA", "program": "VASP 6.6.1", "structure_from": "r²SCAN", "uncertainty_of_the_calculation": {"formation energy": 0.03, "cohesive energy": 0.06}, "notes": ["The RPA's orbitals, r²SCAN's and not PBEsol's, were chosen here partly because they matched measured energies and volumes slightly better, in tests that may have included this crystal."], "values": {"formation energy": -1.3, "cohesive energy": 3.78}, "minus_measured": {"formation energy": -0.12, "cohesive energy": 0.19}}], "quantum Monte Carlo and coupled clusters": [{"method": "diffusion Monte Carlo", "program": "QMCPACK 4.4.0; Quantum ESPRESSO 7.5", "structure_from": "r²SCAN", "uncertainty_of_the_calculation": {"cohesive energy": 0.08}, "notes": ["In our tests, compounds of Ga, Ge, In, Sn, Pb and Bi, whose pseudopotentials have the outer d shell in the core, were bound from 0.5 eV too strongly to 1.2 too weakly for each such atom, so the cohesive energy of Bi₂O₃ may be off by up to 0.48 eV per atom, beyond its error.", "Spin–orbit coupling, which is left out, lowers the free atoms by about 0.37 eV per atom, by measured or calculated levels, so the cohesive energy of Bi₂O₃ is too high by up to about that much, here and in a functional alike."], "values": {"cohesive energy": 3.82}, "minus_measured": {"cohesive energy": 0.23}}]}, "without_a_value": [{"methods": ["AM05 in VASP"], "why": "It ran, and gave no value of this that we count. Its report says: Elemental O couldn't be calculated in AM05, so there is no formation energy."}, {"methods": ["r²SCAN-L in VASP"], "why": "Our set-up doesn't run it."}, {"methods": ["OFR2 in VASP"], "why": "Our set-up doesn't run it."}, {"methods": ["AFQMC on cohesion, on r²SCAN in our DFT code"], "why": "Our set-up doesn't run it: Its cell has over 96 electrons to be walked, which is too many for the memory that a run is given here, in the larger basis that a cohesive energy needs."}]}